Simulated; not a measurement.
{"formula": "CuFe2S3", "space_group": "Pnma", "property": "cell", "units": {"volume": "Å³ per atom", "a": "Å", "b": "Å", "c": "Å"}, "notes": ["The measured volume is a single paper's, mostly at room temperature, and other papers' can differ from it by 1 or 2%.", "A calculated cell leaves out zero-point and thermal expansion, unless its method names them.", "The starting structure is a measured one from the Crystallography Open Database, with 24 atoms in the primitive cell.", "The ground states with a U are in PBE+U (U = 3.5 eV on Fe).", "Each ground state has the lowest of a few collinear magnetic orders, which needn't be the real crystal's.", "A method without structure_from relaxed the crystal itself. Its time sums all of its runs on this crystal, with any search of magnetic orders. A method with structure_from starts from that ground state, whose runs its time leaves out, and so does one with relaxed_again_from, which then relaxes the crystal by its own method. Runs on elements and free atoms, which many crystals share, are mostly left out too. Machines differ, so like runs' times can differ severalfold. K-points are counted before symmetry."], "notes_on_several_methods": [{"methods": ["AM05", "PBEsol", "revPBE+D3"], "note": "The ground state's runs didn't search the filling of the open d or f shell, so a state of lower energy, perhaps with a gap, may have been missed."}], "caution": "Some of these results are doubtful; see the notes after them.", "measured": [{"quantity": "volume", "value": 18.58, "conditions": "at an unlisted temperature", "source": "McCammon et al., American Mineralogist 77, 937, 1992; COD 9001495"}, {"quantity": "a", "value": 6.22, "conditions": "at an unlisted temperature", "source": "McCammon et al., American Mineralogist 77, 937, 1992; COD 9001495"}, {"quantity": "b", "value": 11.1, "conditions": "at an unlisted temperature", "source": "McCammon et al., American Mineralogist 77, 937, 1992; COD 9001495"}, {"quantity": "c", "value": 6.46, "conditions": "at an unlisted temperature", "source": "McCammon et al., American Mineralogist 77, 937, 1992; COD 9001495"}], "calculated": {"the local density approximation": [{"method": "LDA", "program": "our DFT code", "caution": "Some of these results are doubtful; see the notes after them.", "values": {"volume": 14.19}, "minus_measured": {"volume": -4.39}, "volume_above_measured_percent": -23.7, "magnetic_order": "none", "vCPU_hours": 5.1, "longest_run": "Our DFT code, LDA relaxation (24 atoms, 100 k-points, spin-polarised, 15 steps): 3.1 min on 16 vCPUs (Intel Xeon)"}], "GGAs": [{"method": "AM05", "program": "VASP 6.6.1", "caution": "Some of these results are doubtful; see the notes after them.", "values": {"volume": 14.86}, "minus_measured": {"volume": -3.72}, "volume_above_measured_percent": -20.0, "magnetic_order": "antiferromagnetic"}, {"method": "BLYP", "program": "our DFT code", "values": {"volume": 19.38, "a": 6.377, "b": 11.222, "c": 6.499}, "minus_measured": {"volume": 0.8, "a": 0.157, "b": 0.122, "c": 0.039}, "volume_above_measured_percent": 4.3, "magnetic_order": "antiferromagnetic", "vCPU_hours": 30, "longest_run": "Our DFT code, BLYP single point (24 atoms, 72 k-points, spin-polarised, light settings): 16 min on 16 vCPUs (Intel Xeon)"}, {"method": "PBE", "program": "our DFT code", "values": {"volume": 18.06, "a": 6.25, "b": 10.941, "c": 6.338}, "minus_measured": {"volume": -0.52, "a": 0.03, "b": -0.159, "c": -0.122}, "volume_above_measured_percent": -2.8, "magnetic_order": "antiferromagnetic", "vCPU_hours": 54, "longest_run": "Our DFT code, PBE single point (24 atoms, 90 k-points, spin-polarised, light settings): 15 min on 16 vCPUs (Intel Xeon)"}, {"method": "PBEsol", "program": "our DFT code", "caution": "Some of these results are doubtful; see the notes after them.", "values": {"volume": 14.85}, "minus_measured": {"volume": -3.73}, "volume_above_measured_percent": -20.1, "magnetic_order": "antiferromagnetic", "vCPU_hours": 36, "longest_run": "Our DFT code, PBEsol single point (24 atoms, 90 k-points, spin-polarised, light settings): 10 min on 16 vCPUs (Intel Xeon)"}, {"method": "revPBE", "program": "our DFT code", "values": {"volume": 18.75, "a": 6.311, "b": 11.083, "c": 6.435}, "minus_measured": {"volume": 0.17, "a": 0.091, "b": -0.017, "c": -0.025}, "volume_above_measured_percent": 0.9, "magnetic_order": "antiferromagnetic", "vCPU_hours": 53, "longest_run": "Our DFT code, revPBE single point (24 atoms, 90 k-points, spin-polarised, light settings): 25 min on 16 vCPUs (AMD EPYC)"}, {"method": "RPBE", "program": "our DFT code", "values": {"volume": 19.02, "a": 6.334, "b": 11.137, "c": 6.472}, "minus_measured": {"volume": 0.44, "a": 0.114, "b": 0.037, "c": 0.012}, "volume_above_measured_percent": 2.4, "magnetic_order": "antiferromagnetic", "vCPU_hours": 27, "longest_run": "Our DFT code, RPBE single point (24 atoms, 72 k-points, spin-polarised, light settings): 18 min on 16 vCPUs (Intel Xeon)"}], "GGAs with dispersion forces": [{"method": "BEEF-vdW", "program": "VASP 6.6.1", "values": {"volume": 18.82, "a": 6.291, "b": 11.111, "c": 6.46}, "minus_measured": {"volume": 0.24, "a": 0.071, "b": 0.011, "c": 0.0}, "volume_above_measured_percent": 1.2, "magnetic_order": "antiferromagnetic"}, {"method": "optB86b-vdW", "program": "VASP 6.6.1", "values": {"volume": 17.58, "a": 6.196, "b": 10.841, "c": 6.28}, "minus_measured": {"volume": -1.0, "a": -0.024, "b": -0.259, "c": -0.18}, "volume_above_measured_percent": -5.4, "magnetic_order": "antiferromagnetic"}, {"method": "optB88-vdW", "program": "VASP 6.6.1", "values": {"volume": 18.0, "a": 6.231, "b": 10.942, "c": 6.337}, "minus_measured": {"volume": -0.58, "a": 0.011, "b": -0.158, "c": -0.123}, "volume_above_measured_percent": -3.1, "magnetic_order": "antiferromagnetic"}, {"method": "PBE+D3", "program": "our DFT code", "caution": "Some of these results are doubtful; see the notes after them.", "values": {"volume": 17.08, "a": 6.159, "b": 10.725, "c": 6.205}, "minus_measured": {"volume": -1.5, "a": -0.061, "b": -0.375, "c": -0.255}, "volume_above_measured_percent": -8.1, "magnetic_order": "antiferromagnetic", "vCPU_hours": 41, "longest_run": "Our DFT code, PBE+D3 single point (24 atoms, 90 k-points, spin-polarised, light settings): 10 min on 16 vCPUs (Intel Xeon)"}, {"method": "rev-vdW-DF2", "program": "VASP 6.6.1", "values": {"volume": 17.6, "a": 6.203, "b": 10.85, "c": 6.276}, "minus_measured": {"volume": -0.98, "a": -0.017, "b": -0.25, "c": -0.184}, "volume_above_measured_percent": -5.3, "magnetic_order": "antiferromagnetic"}, {"method": "revPBE+D3", "program": "our DFT code", "caution": "Some of these results are doubtful; see the notes after them.", "values": {"volume": 15.64, "a": 5.987, "b": 10.051, "c": 6.239}, "minus_measured": {"volume": -2.94, "a": -0.233, "b": -1.049, "c": -0.221}, "volume_above_measured_percent": -15.8, "magnetic_order": "antiferromagnetic", "vCPU_hours": 46, "longest_run": "Our DFT code, revPBE+D3 single point (24 atoms, 90 k-points, spin-polarised, light settings): 12 min on 16 vCPUs (Intel Xeon)"}, {"method": "rVV10", "program": "VASP 6.6.1", "values": {"volume": 18.24, "a": 6.257, "b": 10.998, "c": 6.363}, "minus_measured": {"volume": -0.34, "a": 0.037, "b": -0.102, "c": -0.097}, "volume_above_measured_percent": -1.8, "magnetic_order": "antiferromagnetic"}, {"method": "vdW-DF-cx", "program": "VASP 6.6.1", "values": {"volume": 17.22, "a": 6.173, "b": 10.755, "c": 6.225}, "minus_measured": {"volume": -1.36, "a": -0.047, "b": -0.345, "c": -0.235}, "volume_above_measured_percent": -7.3, "magnetic_order": "antiferromagnetic"}, {"method": "vdW-DF2", "program": "VASP 6.6.1", "values": {"volume": 19.87, "a": 6.408, "b": 11.328, "c": 6.569}, "minus_measured": {"volume": 1.29, "a": 0.188, "b": 0.228, "c": 0.109}, "volume_above_measured_percent": 6.9, "magnetic_order": "antiferromagnetic"}, {"method": "vdW-DF3-opt2", "program": "VASP 6.6.1", "values": {"volume": 17.45, "a": 6.193, "b": 10.812, "c": 6.255}, "minus_measured": {"volume": -1.13, "a": -0.027, "b": -0.288, "c": -0.205}, "volume_above_measured_percent": -6.1, "magnetic_order": "antiferromagnetic"}], "meta-GGAs": [{"method": "LAK", "program": "VASP 6.6.1", "values": {"volume": 19.66, "a": 6.352, "b": 11.301, "c": 6.573}, "minus_measured": {"volume": 1.08, "a": 0.132, "b": 0.201, "c": 0.113}, "volume_above_measured_percent": 5.8, "magnetic_order": "antiferromagnetic"}, {"method": "MS2", "program": "VASP 6.6.1", "values": {"volume": 18.22, "a": 6.221, "b": 10.974, "c": 6.406}, "minus_measured": {"volume": -0.36, "a": 0.001, "b": -0.126, "c": -0.054}, "volume_above_measured_percent": -1.9, "magnetic_order": "antiferromagnetic"}, {"method": "OFR2", "program": "VASP 6.6.1", "values": {"volume": 17.58, "a": 6.182, "b": 10.845, "c": 6.294}, "minus_measured": {"volume": -1.0, "a": -0.038, "b": -0.255, "c": -0.166}, "volume_above_measured_percent": -5.4, "magnetic_order": "antiferromagnetic"}, {"method": "revTPSS", "program": "VASP 6.6.1", "values": {"volume": 17.75, "a": 6.205, "b": 10.862, "c": 6.32}, "minus_measured": {"volume": -0.83, "a": -0.015, "b": -0.238, "c": -0.14}, "volume_above_measured_percent": -4.5, "magnetic_order": "antiferromagnetic"}, {"method": "r²SCAN", "program": "our DFT code", "values": {"volume": 18.38, "a": 6.224, "b": 11.027, "c": 6.426}, "minus_measured": {"volume": -0.2, "a": 0.004, "b": -0.073, "c": -0.034}, "volume_above_measured_percent": -1.1, "magnetic_order": "antiferromagnetic", "vCPU_hours": 12, "longest_run": "Our DFT code, r²SCAN single point (24 atoms, 72 k-points, spin-polarised, light settings): 2.7 min on 16 vCPUs (Intel Xeon)"}, {"method": "r²SCAN", "program": "VASP 6.6.1", "values": {"volume": 18.35, "a": 6.222, "b": 11.02, "c": 6.422}, "minus_measured": {"volume": -0.23, "a": 0.002, "b": -0.08, "c": -0.038}, "volume_above_measured_percent": -1.3, "magnetic_order": "antiferromagnetic"}, {"method": "r²SCAN+D3", "program": "our DFT code", "caution": "Some of these results are doubtful; see the notes after them.", "values": {"volume": 17.98, "a": 6.177, "b": 10.947, "c": 6.383}, "minus_measured": {"volume": -0.6, "a": -0.043, "b": -0.153, "c": -0.077}, "volume_above_measured_percent": -3.2, "magnetic_order": "antiferromagnetic", "vCPU_hours": 12, "longest_run": "Our DFT code, r²SCAN+D3 single point (24 atoms, 72 k-points, spin-polarised, light settings): 2.5 min on 16 vCPUs (Intel Xeon)"}, {"method": "r²SCAN+D4", "program": "our DFT code", "values": {"volume": 18.09, "a": 6.19, "b": 10.97, "c": 6.395}, "minus_measured": {"volume": -0.49, "a": -0.03, "b": -0.13, "c": -0.065}, "volume_above_measured_percent": -2.6, "magnetic_order": "antiferromagnetic", "vCPU_hours": 11, "longest_run": "Our DFT code, r²SCAN+D4 single point (24 atoms, 72 k-points, spin-polarised, light settings): 2.5 min on 16 vCPUs (Intel Xeon)"}, {"method": "r²SCAN+rVV10", "program": "our DFT code", "values": {"volume": 18.1, "a": 6.191, "b": 10.968, "c": 6.396}, "minus_measured": {"volume": -0.48, "a": -0.029, "b": -0.132, "c": -0.064}, "volume_above_measured_percent": -2.6, "magnetic_order": "antiferromagnetic", "vCPU_hours": 13, "longest_run": "Our DFT code, r²SCAN+rVV10 single point (24 atoms, 72 k-points, spin-polarised, light settings): 2.6 min on 16 vCPUs (Intel Xeon)"}, {"method": "r²SCAN, at 300 K with vibrations", "program": "Our DFT code; the learned potential PET-OMat", "structure_from": "r²SCAN", "calculation": "quasi-harmonic phonons", "magnetic_order_of_its_ground_state": "antiferromagnetic", "notes": ["Learned potentials only chose its wavevectors and screened its stability."], "values": {"volume": 18.55}, "details": {"volume": "and 18.38 without them"}, "minus_measured": {"volume": -0.03}, "vCPU_hours": 135, "longest_run": "Our DFT code, r²SCAN single point (48 atoms, 60 k-points, spin-polarised, 532 eV cutoff): 11 min on 16 vCPUs (Intel Xeon)"}], "functionals with a Hubbard U": [{"method": "PBE+U", "program": "our DFT code", "values": {"volume": 20.13, "a": 6.338, "b": 11.471, "c": 6.646}, "minus_measured": {"volume": 1.55, "a": 0.118, "b": 0.371, "c": 0.186}, "volume_above_measured_percent": 8.3, "magnetic_order": "antiferromagnetic", "vCPU_hours": 30, "longest_run": "Our DFT code, PBE+U single point (48 atoms, 96 k-points, spin-polarised): 14 min on 16 vCPUs (Intel Xeon)"}], "hybrid functionals": [{"method": "B3LYP", "program": "our DFT code", "values": {"volume": 20.09, "a": 6.412, "b": 11.372, "c": 6.614}, "minus_measured": {"volume": 1.51, "a": 0.192, "b": 0.272, "c": 0.154}, "volume_above_measured_percent": 8.1, "magnetic_order": "antiferromagnetic", "vCPU_hours": 27, "longest_run": "Our DFT code, B3LYP single point (24 atoms, 18 k-points, spin-polarised): 17 min on 16 vCPUs (Intel Xeon)"}, {"method": "HSE06", "program": "our DFT code", "values": {"volume": 19.31, "a": 6.313, "b": 11.223, "c": 6.542}, "minus_measured": {"volume": 0.73, "a": 0.093, "b": 0.123, "c": 0.082}, "volume_above_measured_percent": 3.9, "magnetic_order": "antiferromagnetic", "vCPU_hours": 21, "longest_run": "Our DFT code, HSE06 single point (24 atoms, 18 k-points, spin-polarised): 10 min on 16 vCPUs (AMD EPYC)"}, {"method": "HSE06+D3", "program": "our DFT code", "caution": "Some of these results are doubtful; see the notes after them.", "values": {"volume": 18.29, "a": 6.178, "b": 11.031, "c": 6.44}, "minus_measured": {"volume": -0.29, "a": -0.042, "b": -0.069, "c": -0.02}, "volume_above_measured_percent": -1.6, "magnetic_order": "antiferromagnetic", "vCPU_hours": 24, "longest_run": "Our DFT code, HSE06+D3 single point (24 atoms, 18 k-points, spin-polarised): 18 min on 16 vCPUs (Intel Xeon)"}, {"method": "HSEsol", "program": "our DFT code", "values": {"volume": 18.49, "a": 6.221, "b": 11.063, "c": 6.449}, "minus_measured": {"volume": -0.09, "a": 0.001, "b": -0.037, "c": -0.011}, "volume_above_measured_percent": -0.5, "magnetic_order": "antiferromagnetic", "vCPU_hours": 41, "longest_run": "Our DFT code, HSEsol relaxation (24 atoms, 18 k-points, spin-polarised, 4 steps): 28 min on 16 vCPUs (AMD EPYC)"}, {"method": "PBE0", "program": "our DFT code", "values": {"volume": 19.27, "a": 6.307, "b": 11.215, "c": 6.539}, "minus_measured": {"volume": 0.69, "a": 0.087, "b": 0.115, "c": 0.079}, "volume_above_measured_percent": 3.7, "magnetic_order": "antiferromagnetic", "vCPU_hours": 24, "longest_run": "Our DFT code, PBE0 single point (24 atoms, 18 k-points, spin-polarised): 13 min on 16 vCPUs (AMD EPYC)"}, {"method": "r²SCAN0", "program": "our DFT code", "values": {"volume": 19.26, "a": 6.289, "b": 11.231, "c": 6.545}, "minus_measured": {"volume": 0.68, "a": 0.069, "b": 0.131, "c": 0.085}, "volume_above_measured_percent": 3.7, "magnetic_order": "antiferromagnetic", "vCPU_hours": 29, "longest_run": "Our DFT code, r²SCAN0 single point (24 atoms, 18 k-points, spin-polarised): 22 min on 16 vCPUs (Intel Xeon)"}, {"method": "r²SCANh", "program": "our DFT code", "values": {"volume": 18.77, "a": 6.251, "b": 11.121, "c": 6.481}, "minus_measured": {"volume": 0.19, "a": 0.031, "b": 0.021, "c": 0.021}, "volume_above_measured_percent": 1.0, "magnetic_order": "antiferromagnetic", "vCPU_hours": 24, "longest_run": "Our DFT code, r²SCANh single point (24 atoms, 18 k-points, spin-polarised): 14 min on 16 vCPUs (AMD EPYC)"}]}, "without_a_value": [{"methods": ["SCAN in VASP"], "why": "Our set-up doesn't run it."}, {"methods": ["AFQMC on the volume, on r²SCAN in our DFT code"], "why": "Our set-up doesn't run it: As it's set up here, AFQMC walks closed shells at one k-point, so it takes only an insulator without moments, and this crystal isn't one."}], "notes_on_the_results": {"notes_on_several_methods": [{"methods": ["LDA", "AM05", "PBEsol", "revPBE+D3"], "note": "Its relaxation moved far from the starting structure, so its bonding may differ from the real crystal's."}, {"methods": ["LDA", "AM05", "PBEsol", "revPBE+D3"]}, {"methods": ["PBE+D3", "revPBE+D3", "r²SCAN+D3", "HSE06+D3"], "note": "D3's coefficients change steeply with this crystal's size, which may have given it a false cell, energy, modulus or magnetic order."}]}}